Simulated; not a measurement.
{"formula": "Tl2O", "space_group": "R-3m", "property": "formation and cohesive energy", "units": {"formation energy": "eV per atom", "cohesive energy": "eV per atom"}, "notes": ["A measured enthalpy of formation is usually for about 298 K, and from the elements in their standard states. It includes zero-point motion and the heat that the compound and its elements take up from 0 K, which a calculated formation energy leaves out.", "The measured volume is a single paper's, mostly at room temperature, and other papers' can differ from it by 1 or 2%.", "Where a quantity has two measured values, the differences are from the first that is of the same thing as the calculation.", "The starting structure is a measured one from the Crystallography Open Database, with 6 atoms in the primitive cell.", "A method without structure_from relaxed the crystal itself. Its time sums all of its runs on this crystal, with any search of magnetic orders. A method with structure_from starts from that ground state, whose runs its time leaves out, and so does one with relaxed_again_from, which then relaxes the crystal by its own method. Runs on elements and free atoms, which many crystals share, are mostly left out too. Machines differ, so like runs' times can differ severalfold. K-points are counted before symmetry."], "caution": "Some of these results are doubtful; see the notes after them.", "measured": [{"quantity": "enthalpy of formation", "value": -0.617, "conditions": "taken here to be of the form with space group R-3m", "source": "quoted by Yoshitake, Materials, 2025"}, {"quantity": "enthalpy of formation", "value": -0.578, "conditions": "at room temperature, taken here to be of the form with space group R-3m", "source": "quoted by Friedrich et al., arXiv:1811.08952, 2018"}, {"quantity": "cohesive energy", "value": 2.74, "conditions": "as an enthalpy, which we made from the first enthalpy of formation above and the elements' measured enthalpies of atomisation at 298 K", "source": "for the elements, Li, A Compendium of Geochemistry, 2000, Table I-2, mostly from the NBS tables of 1982; Cox et al., CODATA Key Values for Thermodynamics, 1989", "remark": "Vibrations, and the free atoms' spin–orbit coupling, usually put such a value below the cohesive energy that is calculated without them, most of all with light or with heavy elements."}], "calculated": {"learned potentials": [{"method": "MACE-MPA-0 (a learned potential that was trained on PBE), at its own relaxed structure and not DFT's", "program": "UPET 0.3.1; MACE 0.3.16; ASE 3.30", "values": {"formation energy": -0.565}, "minus_measured": {"formation energy": 0.052}, "vCPU_hours": 0.29, "longest_run": "The learned potentials MACE-MPA-0, PET-MAD, PET-OMat and PET-OMATPES, relaxation in each (8 atoms): 48 s on 4 vCPUs (AMD EPYC)", "time_is_shared_with": ["PET-MAD", "PET-OMATPES"]}, {"method": "PET-MAD (a learned potential that was trained on r²SCAN), at its own relaxed structure and not DFT's", "program": "UPET 0.3.1; MACE 0.3.16; ASE 3.30", "values": {"formation energy": -0.676}, "minus_measured": {"formation energy": -0.059}, "vCPU_hours": 0.29, "longest_run": "The learned potentials MACE-MPA-0, PET-MAD, PET-OMat and PET-OMATPES, relaxation in each (8 atoms): 48 s on 4 vCPUs (AMD EPYC)", "time_is_shared_with": ["PET-OMATPES", "MACE-MPA-0"]}, {"method": "PET-OMATPES (a learned potential that was trained on r²SCAN), at its own relaxed structure and not DFT's", "program": "UPET 0.3.1; MACE 0.3.16; ASE 3.30", "values": {"formation energy": -0.674}, "minus_measured": {"formation energy": -0.057}, "vCPU_hours": 0.29, "longest_run": "The learned potentials MACE-MPA-0, PET-MAD, PET-OMat and PET-OMATPES, relaxation in each (8 atoms): 48 s on 4 vCPUs (AMD EPYC)", "time_is_shared_with": ["PET-MAD", "MACE-MPA-0"]}], "the local density approximation": [{"method": "LDA", "program": "our DFT code", "notes": ["Its PAW files were made for PBE, and in tests two programs' LDA formation energies typically differed by 0.01 eV per atom, and by 0.02 in oxides."], "values": {"formation energy": -0.665}, "minus_measured": {"formation energy": -0.048}, "volume_above_measured_percent": -6.0, "vCPU_hours": 0.097, "longest_run": "Our DFT code, LDA relaxation (6 atoms, 128 k-points, 9 steps): 18 s on 4 vCPUs (AMD EPYC)"}], "GGAs": [{"method": "BLYP", "program": "our DFT code", "caution": "Some of these results are doubtful; see the notes after them.", "values": {"formation energy": -0.663}, "minus_measured": {"formation energy": -0.046}, "volume_above_measured_percent": 119.4, "vCPU_hours": 0.15, "longest_run": "Our DFT code, BLYP relaxation, unconverged (6 atoms, 128 k-points, 30 steps): 90 s on 4 vCPUs (AMD EPYC)"}, {"method": "PBE", "program": "VASP 6.6.1", "values": {"formation energy": -0.564}, "minus_measured": {"formation energy": 0.053}, "volume_above_measured_percent": 12.3}, {"method": "PBE", "program": "our DFT code", "values": {"formation energy": -0.564}, "minus_measured": {"formation energy": 0.053}, "volume_above_measured_percent": 12.1, "vCPU_hours": 0.068, "longest_run": "Our DFT code, PBE relaxation (6 atoms, 256 k-points, 5 steps): 19 s on 4 vCPUs (AMD EPYC)"}, {"method": "PBEsol", "program": "our DFT code", "values": {"formation energy": -0.56}, "minus_measured": {"formation energy": 0.057}, "volume_above_measured_percent": -0.5, "vCPU_hours": 0.084, "longest_run": "Our DFT code, PBEsol relaxation (6 atoms, 128 k-points, 8 steps): 17 s on 4 vCPUs (AMD EPYC)"}, {"method": "PBEsol", "program": "VASP 6.6.1", "values": {"formation energy": -0.564}, "minus_measured": {"formation energy": 0.053}, "volume_above_measured_percent": -0.6}, {"method": "revPBE", "program": "our DFT code", "caution": "Some of these results are doubtful; see the notes after them.", "values": {"formation energy": -0.522}, "minus_measured": {"formation energy": 0.095}, "volume_above_measured_percent": 71.5, "vCPU_hours": 0.11, "longest_run": "Our DFT code, revPBE relaxation (6 atoms, 128 k-points, 25 steps): 62 s on 4 vCPUs (AMD EPYC)"}, {"method": "RPBE", "program": "our DFT code", "caution": "Some of these results are doubtful; see the notes after them.", "values": {"formation energy": -0.532}, "minus_measured": {"formation energy": 0.085}, "volume_above_measured_percent": 57.6, "vCPU_hours": 0.099, "longest_run": "Our DFT code, RPBE relaxation (6 atoms, 128 k-points, 17 steps): 43 s on 4 vCPUs (AMD EPYC)"}], "GGAs with dispersion forces": [{"method": "BEEF-vdW", "program": "VASP 6.6.1", "values": {"formation energy": -0.618}, "minus_measured": {"formation energy": -0.001}, "volume_above_measured_percent": 17.4}, {"method": "optB86b-vdW", "program": "VASP 6.6.1", "values": {"formation energy": -0.644}, "minus_measured": {"formation energy": -0.027}, "volume_above_measured_percent": 2.9}, {"method": "optB88-vdW", "program": "VASP 6.6.1", "values": {"formation energy": -0.692}, "minus_measured": {"formation energy": -0.075}, "volume_above_measured_percent": 6.1}, {"method": "PBE+D3", "program": "our DFT code", "values": {"formation energy": -0.581}, "minus_measured": {"formation energy": 0.036}, "volume_above_measured_percent": 3.0, "vCPU_hours": 0.068, "longest_run": "Our DFT code, PBE+D3 relaxation (6 atoms, 128 k-points, 6 steps): 16 s on 4 vCPUs (AMD EPYC)"}, {"method": "rev-vdW-DF2", "program": "VASP 6.6.1", "values": {"formation energy": -0.64}, "minus_measured": {"formation energy": -0.023}, "volume_above_measured_percent": 4.5}, {"method": "revPBE+D3", "program": "our DFT code", "values": {"formation energy": -0.549}, "minus_measured": {"formation energy": 0.068}, "volume_above_measured_percent": 3.3, "vCPU_hours": 0.079, "longest_run": "Our DFT code, revPBE+D3 relaxation (6 atoms, 128 k-points, 7 steps): 16 s on 4 vCPUs (AMD EPYC)"}, {"method": "rVV10", "program": "VASP 6.6.1", "values": {"formation energy": -0.676}, "minus_measured": {"formation energy": -0.059}, "volume_above_measured_percent": 6.7}, {"method": "vdW-DF-cx", "program": "VASP 6.6.1", "values": {"formation energy": -0.602}, "minus_measured": {"formation energy": 0.015}, "volume_above_measured_percent": -0.1}, {"method": "vdW-DF2", "program": "VASP 6.6.1", "values": {"formation energy": -0.77}, "minus_measured": {"formation energy": -0.153}, "volume_above_measured_percent": 22.6}, {"method": "vdW-DF3-opt2", "program": "VASP 6.6.1", "values": {"formation energy": -0.653}, "minus_measured": {"formation energy": -0.036}, "volume_above_measured_percent": 3.3}, {"method": "BEEF-vdW, with its ensemble's spread", "program": "VASP 6.6.1", "relaxed_again_from": "r²SCAN+rVV10", "uncertainty_of_the_calculation": {"formation energy": 0.13}, "values": {"formation energy": -0.618}, "minus_measured": {"formation energy": -0.001}}], "meta-GGAs": [{"method": "LAK", "program": "VASP 6.6.1", "values": {"formation energy": -0.761}, "minus_measured": {"formation energy": -0.144}, "volume_above_measured_percent": 17.8}, {"method": "MS2", "program": "VASP 6.6.1", "values": {"formation energy": -0.524}, "minus_measured": {"formation energy": 0.093}, "volume_above_measured_percent": -0.6}, {"method": "revTPSS", "program": "VASP 6.6.1", "notes": ["In our tests this functional took one or more elements, which it isn't run on, to energies that seem too low by over 0.1 eV per atom. A compound could do the same."], "values": {"formation energy": -0.549}, "minus_measured": {"formation energy": 0.068}, "volume_above_measured_percent": 0.1}, {"method": "r²SCAN", "program": "our DFT code", "values": {"formation energy": -0.664, "cohesive energy": 3.0}, "minus_measured": {"formation energy": -0.047, "cohesive energy": 0.26}, "volume_above_measured_percent": 5.8, "vCPU_hours": 0.094, "longest_run": "Our DFT code, r²SCAN relaxation (6 atoms, 128 k-points, 6 steps): 22 s on 4 vCPUs (AMD EPYC)"}, {"method": "r²SCAN", "program": "VASP 6.6.1", "values": {"formation energy": -0.667, "cohesive energy": 2.99}, "minus_measured": {"formation energy": -0.05, "cohesive energy": 0.25}, "volume_above_measured_percent": 5.7}, {"method": "r²SCAN", "program": "ABINIT 10.8.3", "notes": ["With this program's PAW files, the formation energies of some oxides, nitrides and fluorides lay 0.04 to 0.07 eV per atom from another program's in tests."], "values": {"formation energy": -0.667}, "minus_measured": {"formation energy": -0.05}, "volume_above_measured_percent": 5.8}, {"method": "r²SCAN+D3", "program": "our DFT code", "values": {"formation energy": -0.672}, "minus_measured": {"formation energy": -0.055}, "volume_above_measured_percent": 1.9, "vCPU_hours": 0.1, "longest_run": "Our DFT code, r²SCAN+D3 relaxation (6 atoms, 128 k-points, 7 steps): 22 s on 4 vCPUs (AMD EPYC)"}, {"method": "r²SCAN+D4", "program": "our DFT code", "values": {"formation energy": -0.681}, "minus_measured": {"formation energy": -0.064}, "volume_above_measured_percent": 2.9, "vCPU_hours": 0.11, "longest_run": "Our DFT code, r²SCAN+D4 relaxation (6 atoms, 128 k-points, 7 steps): 24 s on 4 vCPUs (AMD EPYC)"}, {"method": "r²SCAN+rVV10", "program": "our DFT code", "values": {"formation energy": -0.68, "cohesive energy": 3.2}, "minus_measured": {"formation energy": -0.063, "cohesive energy": 0.46}, "volume_above_measured_percent": 0.5, "vCPU_hours": 0.13, "longest_run": "Our DFT code, r²SCAN+rVV10 relaxation (6 atoms, 128 k-points, 8 steps): 24 s on 4 vCPUs (AMD EPYC)"}, {"method": "SCAN", "program": "VASP 6.6.1", "values": {"formation energy": -0.618}, "minus_measured": {"formation energy": -0.001}, "volume_above_measured_percent": 3.9}, {"method": "r²SCAN+rVV10, corrected for spin–orbit coupling", "program": "our DFT code", "structure_from": "r²SCAN+rVV10", "spin_orbit_shift_from": {"formation energy": "r²SCAN+rVV10+SOC in our DFT code", "cohesive energy": "r²SCAN+rVV10+SOC in our DFT code"}, "values": {"formation energy": -0.602}, "minus_measured": {"formation energy": 0.015}, "vCPU_hours": 0.087, "longest_run": "Our DFT code, r²SCAN+rVV10+SOC single point with band energies (6 atoms, 98 k-points, with a search for the band edges over many further k-points): 17 s on 16 vCPUs (Intel Xeon)"}, {"method": "r²SCAN, corrected for spin–orbit coupling", "program": "our DFT code", "structure_from": "r²SCAN", "spin_orbit_shift_from": {"formation energy": "r²SCAN+SOC in our DFT code", "cohesive energy": "r²SCAN+SOC in our DFT code"}, "values": {"formation energy": -0.586}, "minus_measured": {"formation energy": 0.031}, "vCPU_hours": 0.052, "longest_run": "Our DFT code, r²SCAN+SOC single point with band energies (6 atoms, 49 k-points, bands at 9 k-points): 11 s on 4 vCPUs (AMD EPYC)"}], "hybrid functionals": [{"method": "B3LYP", "program": "our DFT code", "caution": "Some of these results are doubtful; see the notes after them.", "values": {"formation energy": -0.641}, "minus_measured": {"formation energy": -0.024}, "volume_above_measured_percent": 106.5, "vCPU_hours": 0.87, "longest_run": "Our DFT code, B3LYP relaxation (6 atoms, 49 k-points, 27 steps): 1.9 min on 16 vCPUs (Intel Xeon)"}, {"method": "HSE06", "program": "our DFT code", "values": {"formation energy": -0.485}, "minus_measured": {"formation energy": 0.132}, "volume_above_measured_percent": 7.0, "vCPU_hours": 0.35, "longest_run": "Our DFT code, r²SCAN relaxation (6 atoms, 128 k-points, 6 steps): 22 s on 4 vCPUs (AMD EPYC)"}, {"method": "HSE06", "program": "VASP 6.6.1", "values": {"formation energy": -0.496}, "minus_measured": {"formation energy": 0.121}, "volume_above_measured_percent": 7.6}, {"method": "HSE06+D3", "program": "our DFT code", "values": {"formation energy": -0.489}, "minus_measured": {"formation energy": 0.128}, "volume_above_measured_percent": -3.4, "vCPU_hours": 0.61, "longest_run": "Our DFT code, HSE06+D3 relaxation (6 atoms, 100 k-points, 7 steps): 40 s on 16 vCPUs (Intel Xeon)"}, {"method": "HSEsol", "program": "our DFT code", "values": {"formation energy": -0.494}, "minus_measured": {"formation energy": 0.123}, "volume_above_measured_percent": -0.5, "vCPU_hours": 1.2, "longest_run": "Our DFT code, HSEsol relaxation (6 atoms, 49 k-points, 6 steps): 2.8 min on 16 vCPUs (Intel Xeon)"}, {"method": "PBE0", "program": "our DFT code", "values": {"formation energy": -0.513}, "minus_measured": {"formation energy": 0.104}, "volume_above_measured_percent": 6.8, "vCPU_hours": 0.38, "longest_run": "Our DFT code, PBE0 single point with band energies (6 atoms, 121 k-points, bands at 3 k-points): 30 s on 16 vCPUs (Intel Xeon)"}, {"method": "r²SCAN0", "program": "our DFT code", "values": {"formation energy": -0.601}, "minus_measured": {"formation energy": 0.016}, "volume_above_measured_percent": 4.6, "vCPU_hours": 0.46, "longest_run": "Our DFT code, r²SCAN0 relaxation (6 atoms, 49 k-points, 5 steps): 35 s on 16 vCPUs (Intel Xeon)"}, {"method": "r²SCANh", "program": "our DFT code", "values": {"formation energy": -0.637}, "minus_measured": {"formation energy": -0.02}, "volume_above_measured_percent": 4.6, "vCPU_hours": 0.32, "longest_run": "Our DFT code, r²SCANh relaxation (6 atoms, 49 k-points, 7 steps): 24 s on 16 vCPUs (Intel Xeon)"}, {"method": "HSE06, corrected for spin–orbit coupling", "program": "our DFT code", "structure_from": "HSE06", "spin_orbit_shift_from": {"formation energy": "r²SCAN+SOC in our DFT code"}, "values": {"formation energy": -0.407}, "minus_measured": {"formation energy": 0.21}, "vCPU_hours": 0.11, "longest_run": "Our DFT code, HSE06+SOC single point with band energies (6 atoms, 25 k-points, bands at 3 k-points): 22 s on 16 vCPUs (Intel Xeon)"}], "the RPA": [{"method": "RPA", "program": "VASP 6.6.1", "structure_from": "r²SCAN+rVV10", "uncertainty_of_the_calculation": {"formation energy": 0.03, "cohesive energy": 0.07}, "notes": ["The RPA's orbitals, r²SCAN's and not PBEsol's, were chosen here partly because they matched measured energies and volumes slightly better, in tests that may have included this crystal."], "values": {"formation energy": -0.66, "cohesive energy": 2.96}, "minus_measured": {"formation energy": -0.04, "cohesive energy": 0.22}}]}, "without_a_value": [{"methods": ["AM05 in VASP"], "why": "It ran, and gave no value of this that we count. Its report says: Elemental O couldn't be calculated in AM05, so there is no formation energy."}, {"methods": ["r²SCAN-L in VASP"], "why": "Our set-up doesn't run it."}, {"methods": ["OFR2 in VASP"], "why": "Our set-up doesn't run it."}, {"methods": ["AFQMC on cohesion"], "why": "Our set-up doesn't run it: Its primitive cell has 64 electrons to be walked, so only two primitive cells fit within the 168 for which a run is given memory here. That leaves a repeat of at most 3.53 Å along one axis, where AFQMC needs 4.32 Å here, or 1.5 times the cube root of the volume per atom."}, {"methods": ["diffusion Monte Carlo on cohesion"], "why": "Our set-up doesn't run it: This tool has no energy for a free atom of Tl."}], "notes_on_the_results": {"notes_on_several_methods": [{"methods": ["BLYP", "revPBE", "RPBE", "B3LYP"], "note": "Its relaxation moved far from the starting structure, so its bonding may differ from the real crystal's."}, {"methods": ["BLYP", "revPBE", "RPBE", "B3LYP"], "note": "Its layers, chains or molecules are all but unbound in this functional, so its volume probably depends on where the relaxation stopped."}]}}